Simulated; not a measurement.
{"formula": "Ba2NiWO6", "space_group": "Fm-3m", "property": "magnetic order and moments", "units": {}, "notes": ["A real order can be non-collinear, or repeat over a longer distance than any of the few arrangements that are calculated.", "A calculated order is given here only by its sort, so an antiferromagnetic one may have another pattern than the measured one.", "The measured volume is a single paper's, mostly at room temperature, and other papers' can differ from it by 1 or 2%.", "The starting structure is a measured one from the Crystallography Open Database, with 10 atoms in the primitive cell.", "The ground states with a U are in r²SCAN+U (U = 2.4 eV on Ni and 3 eV on W) and PBE+U (U = 6.2 eV on Ni and 6.2 eV on W).", "Each ground state has the lowest of a few collinear magnetic orders, which needn't be the real crystal's.", "A method without structure_from relaxed the crystal itself. Its time sums all of its runs on this crystal, with any search of magnetic orders. A method with structure_from starts from that ground state, whose runs its time leaves out, and so does one with relaxed_again_from, which then relaxes the crystal by its own method. Runs on elements and free atoms, which many crystals share, are mostly left out too. Machines differ, so like runs' times can differ severalfold. K-points are counted before symmetry."], "measured": [{"quantity": "magnetic order", "value": "antiferromagnetic", "conditions": "with ordering of the second kind, at 4.2 K, by neutron diffraction, on a polycrystal", "source": "Cox et al., Journal of Applied Physics, 1967"}], "calculated": {"the local density approximation": [{"method": "LDA, among collinear orders", "program": "our DFT code", "values": {"magnetic order": "antiferromagnetic"}, "volume_above_measured_percent": -5.4, "vCPU_hours": 0.24, "longest_run": "Our DFT code, LDA single point (20 atoms, 196 k-points, spin-polarised): 33 s on 4 vCPUs (Intel Xeon)"}], "GGAs": [{"method": "AM05, among collinear orders", "program": "VASP 6.6.1", "values": {"magnetic order": "antiferromagnetic"}, "volume_above_measured_percent": -1.8}, {"method": "BLYP, among collinear orders", "program": "our DFT code", "values": {"magnetic order": "antiferromagnetic"}, "volume_above_measured_percent": 6.8, "vCPU_hours": 0.38, "longest_run": "Our DFT code, BLYP single point (20 atoms, 196 k-points, spin-polarised): 70 s on 4 vCPUs (Intel Xeon)"}, {"method": "PBE, among collinear orders", "program": "our DFT code", "values": {"magnetic order": "antiferromagnetic"}, "volume_above_measured_percent": 2.4, "vCPU_hours": 0.3, "longest_run": "Our DFT code, PBE single point (20 atoms, 196 k-points, spin-polarised): 70 s on 4 vCPUs (Intel Xeon)"}, {"method": "PBEsol, among collinear orders", "program": "our DFT code", "values": {"magnetic order": "antiferromagnetic"}, "volume_above_measured_percent": -2.3, "vCPU_hours": 0.37, "longest_run": "Our DFT code, PBEsol single point (20 atoms, 196 k-points, spin-polarised): 59 s on 4 vCPUs (Intel Xeon)"}, {"method": "revPBE, among collinear orders", "program": "our DFT code", "values": {"magnetic order": "antiferromagnetic"}, "volume_above_measured_percent": 5.0, "vCPU_hours": 0.33, "longest_run": "Our DFT code, revPBE single point (20 atoms, 196 k-points, spin-polarised): 70 s on 4 vCPUs (Intel Xeon)"}, {"method": "RPBE, among collinear orders", "program": "our DFT code", "values": {"magnetic order": "antiferromagnetic"}, "volume_above_measured_percent": 6.0, "vCPU_hours": 0.27, "longest_run": "Our DFT code, RPBE single point (20 atoms, 196 k-points, spin-polarised): 32 s on 4 vCPUs (Intel Xeon)"}], "GGAs with dispersion forces": [{"method": "BEEF-vdW, among collinear orders", "program": "VASP 6.6.1", "values": {"magnetic order": "antiferromagnetic"}, "volume_above_measured_percent": 4.1}, {"method": "optB86b-vdW, among collinear orders", "program": "VASP 6.6.1", "values": {"magnetic order": "antiferromagnetic"}, "volume_above_measured_percent": -0.1}, {"method": "optB88-vdW, among collinear orders", "program": "VASP 6.6.1", "values": {"magnetic order": "antiferromagnetic"}, "volume_above_measured_percent": 1.1}, {"method": "PBE+D3, among collinear orders", "program": "our DFT code", "values": {"magnetic order": "antiferromagnetic"}, "volume_above_measured_percent": 0.2, "vCPU_hours": 0.29, "longest_run": "Our DFT code, PBE+D3 single point (20 atoms, 196 k-points, spin-polarised): 69 s on 4 vCPUs (Intel Xeon)"}, {"method": "rev-vdW-DF2, among collinear orders", "program": "VASP 6.6.1", "values": {"magnetic order": "antiferromagnetic"}, "volume_above_measured_percent": 0.1}, {"method": "revPBE+D3, among collinear orders", "program": "our DFT code", "values": {"magnetic order": "antiferromagnetic"}, "volume_above_measured_percent": 0.7, "vCPU_hours": 0.28, "longest_run": "Our DFT code, revPBE+D3 single point (20 atoms, 196 k-points, spin-polarised): 32 s on 4 vCPUs (Intel Xeon)"}, {"method": "rVV10, among collinear orders", "program": "VASP 6.6.1", "values": {"magnetic order": "antiferromagnetic"}, "volume_above_measured_percent": 3.4}, {"method": "vdW-DF-cx, among collinear orders", "program": "VASP 6.6.1", "values": {"magnetic order": "antiferromagnetic"}, "volume_above_measured_percent": -1.4}, {"method": "vdW-DF2, among collinear orders", "program": "VASP 6.6.1", "values": {"magnetic order": "antiferromagnetic"}, "volume_above_measured_percent": 8.9}, {"method": "vdW-DF3-opt2, among collinear orders", "program": "VASP 6.6.1", "values": {"magnetic order": "antiferromagnetic"}, "volume_above_measured_percent": -0.4}], "meta-GGAs": [{"method": "LAK, among collinear orders", "program": "VASP 6.6.1", "values": {"magnetic order": "antiferromagnetic"}, "volume_above_measured_percent": 3.6}, {"method": "MS2, among collinear orders", "program": "VASP 6.6.1", "values": {"magnetic order": "antiferromagnetic"}, "volume_above_measured_percent": -0.6}, {"method": "revTPSS, among collinear orders", "program": "VASP 6.6.1", "values": {"magnetic order": "antiferromagnetic"}, "volume_above_measured_percent": -0.3}, {"method": "r²SCAN+D3, among collinear orders", "program": "our DFT code", "values": {"magnetic order": "antiferromagnetic"}, "volume_above_measured_percent": -0.7, "vCPU_hours": 0.4, "longest_run": "Our DFT code, r²SCAN+D3 single point with band energies (20 atoms, 256 k-points, bands at 58 k-points, spin-polarised): 23 s on 16 vCPUs (AMD EPYC)"}, {"method": "r²SCAN+D4, among collinear orders", "program": "our DFT code", "values": {"magnetic order": "antiferromagnetic"}, "volume_above_measured_percent": -0.5, "vCPU_hours": 0.39, "longest_run": "Our DFT code, r²SCAN+D4 single point with band energies (20 atoms, 256 k-points, bands at 11 k-points, spin-polarised): 21 s on 16 vCPUs (AMD EPYC)"}, {"method": "r²SCAN+rVV10, among collinear orders", "program": "our DFT code", "values": {"magnetic order": "antiferromagnetic"}, "volume_above_measured_percent": -0.9, "vCPU_hours": 0.32, "longest_run": "Our DFT code, r²SCAN+rVV10 single point (20 atoms, 32 k-points, spin-polarised, light settings): 23 s on 4 vCPUs (Intel Xeon)"}, {"method": "r²SCAN, among collinear orders", "program": "our DFT code", "values": {"magnetic order": "antiferromagnetic"}, "volume_above_measured_percent": 0.2, "vCPU_hours": 0.4, "longest_run": "Our DFT code, r²SCAN single point (20 atoms, 256 k-points, spin-polarised): 21 s on 16 vCPUs (AMD EPYC)"}, {"method": "r²SCAN, among collinear orders", "program": "VASP 6.6.1", "values": {"magnetic order": "antiferromagnetic"}, "volume_above_measured_percent": 0.3}], "functionals with a Hubbard U": [{"method": "PBE+U, among collinear orders", "program": "our DFT code", "values": {"magnetic order": "antiferromagnetic"}, "volume_above_measured_percent": 3.9, "vCPU_hours": 0.28, "longest_run": "Our DFT code, PBE+U single point with band energies (20 atoms, 256 k-points, bands at 30 k-points, spin-polarised): 19 s on 16 vCPUs (AMD EPYC)"}, {"method": "r²SCAN+U, among collinear orders", "program": "our DFT code", "values": {"magnetic order": "antiferromagnetic"}, "volume_above_measured_percent": 0.9, "vCPU_hours": 0.34, "longest_run": "Our DFT code, r²SCAN+U single point with band energies (20 atoms, 256 k-points, bands at 33 k-points, spin-polarised): 22 s on 16 vCPUs (AMD EPYC)"}], "hybrid functionals": [{"method": "B3LYP, among a few collinear orders from r²SCAN's search", "program": "our DFT code", "qualified_as": {"magnetic order": "its energy against the other sort of order wasn't established"}, "values": {"magnetic order": "antiferromagnetic"}, "volume_above_measured_percent": 3.7, "vCPU_hours": 1.7, "longest_run": "Our DFT code, B3LYP relaxation (20 atoms, 16 k-points, spin-polarised, 5 steps): 69 s on 16 vCPUs (AMD EPYC)"}, {"method": "HSE06+D3, among a few collinear orders from r²SCAN's search", "program": "our DFT code", "qualified_as": {"magnetic order": "its energy against the other sort of order wasn't established"}, "values": {"magnetic order": "antiferromagnetic"}, "volume_above_measured_percent": -2.7, "vCPU_hours": 1.4, "longest_run": "Our DFT code, HSE06+D3 relaxation (20 atoms, 16 k-points, spin-polarised, 5 steps): 49 s on 16 vCPUs (AMD EPYC)"}, {"method": "HSE06, among a few collinear orders from r²SCAN's search", "program": "our DFT code", "qualified_as": {"magnetic order": "its energy against the other sort of order wasn't established"}, "values": {"magnetic order": "antiferromagnetic"}, "volume_above_measured_percent": 0.1, "vCPU_hours": 1.4, "longest_run": "Our DFT code, HSE06 relaxation (20 atoms, 16 k-points, spin-polarised, 5 steps): 46 s on 16 vCPUs (AMD EPYC)"}, {"method": "HSEsol, among a few collinear orders from r²SCAN's search", "program": "our DFT code", "qualified_as": {"magnetic order": "its energy against the other sort of order wasn't established"}, "values": {"magnetic order": "antiferromagnetic"}, "volume_above_measured_percent": -3.0, "vCPU_hours": 2.5, "longest_run": "Our DFT code, HSEsol relaxation (20 atoms, 16 k-points, spin-polarised, 5 steps): 2.4 min on 16 vCPUs (AMD EPYC)"}, {"method": "PBE0, among a few collinear orders from r²SCAN's search", "program": "our DFT code", "qualified_as": {"magnetic order": "its energy against the other sort of order wasn't established"}, "values": {"magnetic order": "antiferromagnetic"}, "volume_above_measured_percent": 0.0, "vCPU_hours": 1.5, "longest_run": "Our DFT code, PBE0 relaxation (20 atoms, 16 k-points, spin-polarised, 5 steps): 64 s on 16 vCPUs (AMD EPYC)"}, {"method": "r²SCAN0, among a few collinear orders from r²SCAN's search", "program": "our DFT code", "qualified_as": {"magnetic order": "its energy against the other sort of order wasn't established"}, "values": {"magnetic order": "antiferromagnetic"}, "volume_above_measured_percent": -0.9, "vCPU_hours": 1.6, "longest_run": "Our DFT code, r²SCAN0 single point with band energies (20 atoms, 25 k-points, bands at 4 k-points, spin-polarised): 69 s on 16 vCPUs (AMD EPYC)"}, {"method": "r²SCANh, among a few collinear orders from r²SCAN's search", "program": "our DFT code", "qualified_as": {"magnetic order": "its energy against the other sort of order wasn't established"}, "values": {"magnetic order": "antiferromagnetic"}, "volume_above_measured_percent": -0.2, "vCPU_hours": 1.4, "longest_run": "Our DFT code, r²SCANh single point (20 atoms, 16 k-points, spin-polarised): 62 s on 16 vCPUs (AMD EPYC)"}]}, "without_a_value": [{"methods": ["SCAN in VASP"], "why": "Our set-up doesn't run it."}, {"methods": ["OFR2 in VASP"], "why": "Our set-up doesn't run it."}]}